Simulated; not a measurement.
{"formula": "Gd", "space_group": "P6_3/mmc", "property": "heat capacity and entropy", "units": {"heat capacity": "J/(K·mol of atoms)", "standard entropy": "J/(K·mol of atoms)"}, "notes": ["A measured heat capacity is at constant pressure, and so tends to lie above one at constant volume. It also includes any share of the spins and of the conduction electrons.", "A measured entropy includes any share of the spins and of the conduction electrons, and what expansion adds, which a value at a fixed volume leaves out.", "The starting structure is a measured one from the Crystallography Open Database, with 2 atoms in the primitive cell.", "Each ground state has the lowest of a few collinear magnetic orders, which needn't be the real crystal's.", "A method without structure_from relaxed the crystal itself. Its time sums all of its runs on this crystal, with any search of magnetic orders. A method with structure_from starts from that ground state, whose runs its time leaves out, and so does one with relaxed_again_from, which then relaxes the crystal by its own method. Runs on elements and free atoms, which many crystals share, are mostly left out too. Machines differ, so like runs' times can differ severalfold. K-points are counted before symmetry."], "measured": [{"quantity": "heat capacity", "value": 37, "conditions": "at 298.15 K, from a thermochemical table", "source": "quoted by the CRC Handbook of Chemistry and Physics, 2000"}, {"quantity": "standard entropy", "value": 68.1, "conditions": "at 298.15 K, from a thermochemical table", "source": "quoted by the CRC Handbook of Chemistry and Physics, 2000"}], "calculated": {"learned potentials": [{"method": "PET-OMat, quasi-harmonic to first order, at constant pressure, on a structure that the potential relaxed and DFT didn't, at 300 K", "program": "the learned potential PET-OMat", "relaxed_again_from": "r²SCAN", "calculation": "quasi-harmonic phonons in a learned potential", "values": {"heat capacity": 25.0}, "minus_measured": {"heat capacity": -12.0}, "vCPU_hours": 0.03, "longest_run": "The learned potential PET-OMat, relaxation, and quasi-harmonic phonons in supercells (2-atom unit cell): 18 s on 4 vCPUs (AMD EPYC)"}], "GGAs": [{"method": "PBEsol, quasi-harmonic to first order, at constant pressure, with the electrons' part, if any, at 300 K, on the crystal relaxed again in that", "program": "The DFT code; the learned potential PET-OMat", "relaxed_again_from": "r²SCAN", "calculation": "quasi-harmonic phonons", "magnetic_order_of_its_ground_state": "ferromagnetic", "notes": ["Learned potentials only chose its wavevectors and screened its stability."], "values": {"heat capacity": 26.0}, "minus_measured": {"heat capacity": -11.0}, "vCPU_hours": 18, "longest_run": "PBEsol single point (12 atoms, 90 k-points, spin-polarised): 3.4 min on 16 vCPUs (Intel Xeon)"}], "meta-GGAs": [{"method": "r²SCAN, quasi-harmonic to first order, at constant pressure, with the electrons' part, if any, at 300 K", "program": "The DFT code; the learned potential PET-OMat", "structure_from": "r²SCAN", "calculation": "quasi-harmonic phonons", "magnetic_order_of_its_ground_state": "ferromagnetic", "notes": ["Learned potentials only chose its wavevectors and screened its stability."], "values": {"heat capacity": 25.3}, "minus_measured": {"heat capacity": -11.7}, "vCPU_hours": 33, "longest_run": "r²SCAN single point (12 atoms, 96 k-points, spin-polarised): 5.3 min on 16 vCPUs (Intel Xeon)"}]}, "without_a_value": [{"methods": ["quasi-harmonic phonons in a learned potential (potential: PET-MAD), on r²SCAN"]}, {"methods": ["quasi-harmonic phonons in a learned potential (potential: PET-OMAD), on r²SCAN"]}]}